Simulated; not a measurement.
{"formula": "HfMo2", "space_group": "Fd-3m", "property": "cell", "units": {"volume": "Å³ per atom", "a": "Å"}, "notes": ["The measured volume is a single paper's, mostly at room temperature, and other papers' can differ from it by 1 or 2%.", "A calculated cell leaves out zero-point and thermal expansion, unless its method names them.", "The starting structure is a measured one from the Crystallography Open Database, with 6 atoms in the primitive cell.", "Each ground state has the lowest of a few collinear magnetic orders, which needn't be the real crystal's.", "A method without structure_from relaxed the crystal itself. Its time sums all of its runs on this crystal, with any search of magnetic orders. A method with structure_from starts from that ground state, whose runs its time leaves out, and so does one with relaxed_again_from, which then relaxes the crystal by its own method. Runs on elements and free atoms, which many crystals share, are mostly left out too. Machines differ, so like runs' times can differ severalfold. K-points are counted before symmetry."], "measured": [{"quantity": "volume", "value": 17.9, "conditions": "at an unlisted temperature", "source": "Rapp, Journal of the Less-Common Metals 21, 27, 1970; COD 1522747"}, {"quantity": "a", "value": 7.545, "conditions": "at an unlisted temperature", "source": "Rapp, Journal of the Less-Common Metals 21, 27, 1970; COD 1522747"}], "calculated": {"learned potentials": [{"method": "MACE-MPA-0 (a learned potential that was trained on PBE), at its own relaxed structure and not DFT's", "program": "UPET 0.3.1; MACE 0.3.16; ASE 3.30", "calculation": "a look by learned potentials", "values": {"volume": 17.92}, "minus_measured": {"volume": 0.02}, "vCPU_hours": 0.26, "longest_run": "The learned potentials MACE-MPA-0, PET-MAD, PET-OMat and PET-OMATPES, relaxation in each (24 atoms): 37 s on 4 vCPUs (AMD EPYC)", "time_is_shared_with": ["PET-MAD", "PET-OMATPES", "PET-OMat"]}, {"method": "PET-MAD (a learned potential that was trained on r²SCAN), at its own relaxed structure and not DFT's", "program": "UPET 0.3.1; MACE 0.3.16; ASE 3.30", "calculation": "a look by learned potentials", "values": {"volume": 17.83}, "minus_measured": {"volume": -0.07}, "vCPU_hours": 0.26, "longest_run": "The learned potentials MACE-MPA-0, PET-MAD, PET-OMat and PET-OMATPES, relaxation in each (24 atoms): 37 s on 4 vCPUs (AMD EPYC)", "time_is_shared_with": ["PET-OMATPES", "PET-OMat", "MACE-MPA-0"]}, {"method": "PET-OMat (a learned potential that was trained on PBE), at its own relaxed structure and not DFT's", "program": "UPET 0.3.1; MACE 0.3.16; ASE 3.30", "calculation": "a look by learned potentials", "values": {"volume": 18.05}, "minus_measured": {"volume": 0.15}, "vCPU_hours": 0.26, "longest_run": "The learned potentials MACE-MPA-0, PET-MAD, PET-OMat and PET-OMATPES, relaxation in each (24 atoms): 37 s on 4 vCPUs (AMD EPYC)", "time_is_shared_with": ["PET-MAD", "PET-OMATPES", "MACE-MPA-0"]}, {"method": "PET-OMATPES (a learned potential that was trained on r²SCAN), at its own relaxed structure and not DFT's", "program": "UPET 0.3.1; MACE 0.3.16; ASE 3.30", "calculation": "a look by learned potentials", "values": {"volume": 17.94}, "minus_measured": {"volume": 0.04}, "vCPU_hours": 0.26, "longest_run": "The learned potentials MACE-MPA-0, PET-MAD, PET-OMat and PET-OMATPES, relaxation in each (24 atoms): 37 s on 4 vCPUs (AMD EPYC)", "time_is_shared_with": ["PET-MAD", "PET-OMat", "MACE-MPA-0"]}], "the local density approximation": [{"method": "LDA", "program": "our DFT code", "values": {"volume": 17.17, "a": 7.442}, "minus_measured": {"volume": -0.73, "a": -0.103}, "volume_above_measured_percent": -4.0, "magnetic_order": "none", "vCPU_hours": 0.056, "longest_run": "Our DFT code, LDA relaxation (6 atoms, 7×7×7 k-mesh, 5 steps): 11 s on 4 vCPUs (AMD EPYC)"}], "GGAs": [{"method": "AM05", "program": "VASP 6.6.1", "values": {"volume": 17.45, "a": 7.482}, "minus_measured": {"volume": -0.45, "a": -0.063}, "volume_above_measured_percent": -2.5, "magnetic_order": "none"}, {"method": "BLYP", "program": "our DFT code", "values": {"volume": 18.73, "a": 7.661}, "minus_measured": {"volume": 0.83, "a": 0.116}, "volume_above_measured_percent": 4.7, "magnetic_order": "none", "vCPU_hours": 0.059, "longest_run": "Our DFT code, BLYP single point (6 atoms, 9×9×9 k-mesh): 9 s on 4 vCPUs (AMD EPYC)"}, {"method": "PBE", "program": "VASP 6.6.1", "values": {"volume": 18.07, "a": 7.569}, "minus_measured": {"volume": 0.17, "a": 0.024}, "volume_above_measured_percent": 1.0, "magnetic_order": "none"}, {"method": "PBE", "program": "our DFT code", "values": {"volume": 18.12, "a": 7.576}, "minus_measured": {"volume": 0.22, "a": 0.031}, "volume_above_measured_percent": 1.2, "magnetic_order": "none", "vCPU_hours": 0.061, "longest_run": "Our DFT code, PBE single point with band energies (6 atoms, 432 k-points, bands at 72 k-points): 10 s on 4 vCPUs (Intel Xeon)"}, {"method": "PBEsol", "program": "our DFT code", "values": {"volume": 17.55, "a": 7.496}, "minus_measured": {"volume": -0.35, "a": -0.049}, "volume_above_measured_percent": -1.9, "magnetic_order": "none", "vCPU_hours": 0.057, "longest_run": "Our DFT code, PBEsol relaxation (6 atoms, 7×7×7 k-mesh, 5 steps): 9 s on 4 vCPUs (AMD EPYC)"}, {"method": "PBEsol", "program": "VASP 6.6.1", "values": {"volume": 17.51, "a": 7.491}, "minus_measured": {"volume": -0.39, "a": -0.054}, "volume_above_measured_percent": -2.1, "magnetic_order": "none"}, {"method": "revPBE", "program": "our DFT code", "values": {"volume": 18.33, "a": 7.605}, "minus_measured": {"volume": 0.43, "a": 0.06}, "volume_above_measured_percent": 2.4, "magnetic_order": "none", "vCPU_hours": 0.058, "longest_run": "Our DFT code, revPBE relaxation (6 atoms, 7×7×7 k-mesh, 5 steps): 9 s on 4 vCPUs (AMD EPYC)"}, {"method": "RPBE", "program": "our DFT code", "values": {"volume": 18.41, "a": 7.617}, "minus_measured": {"volume": 0.51, "a": 0.072}, "volume_above_measured_percent": 2.9, "magnetic_order": "none", "vCPU_hours": 0.061, "longest_run": "Our DFT code, RPBE relaxation (6 atoms, 7×7×7 k-mesh, 5 steps): 13 s on 4 vCPUs (AMD EPYC)"}], "GGAs with dispersion forces": [{"method": "BEEF-vdW", "program": "VASP 6.6.1", "values": {"volume": 18.12, "a": 7.576}, "minus_measured": {"volume": 0.22, "a": 0.031}, "volume_above_measured_percent": 1.2, "magnetic_order": "none"}, {"method": "optB86b-vdW", "program": "VASP 6.6.1", "values": {"volume": 17.74, "a": 7.523}, "minus_measured": {"volume": -0.16, "a": -0.022}, "volume_above_measured_percent": -0.9, "magnetic_order": "none"}, {"method": "optB88-vdW", "program": "VASP 6.6.1", "values": {"volume": 17.98, "a": 7.557}, "minus_measured": {"volume": 0.08, "a": 0.012}, "volume_above_measured_percent": 0.5, "magnetic_order": "none"}, {"method": "PBE+D3", "program": "our DFT code", "values": {"volume": 17.62, "a": 7.505}, "minus_measured": {"volume": -0.28, "a": -0.04}, "volume_above_measured_percent": -1.6, "magnetic_order": "none", "vCPU_hours": 0.067, "longest_run": "Our DFT code, PBE+D3 single point with band energies (6 atoms, 432 k-points, bands at 83 k-points): 16 s on 4 vCPUs (Intel Xeon)"}, {"method": "rev-vdW-DF2", "program": "VASP 6.6.1", "values": {"volume": 17.78, "a": 7.528}, "minus_measured": {"volume": -0.12, "a": -0.017}, "volume_above_measured_percent": -0.7, "magnetic_order": "none"}, {"method": "revPBE+D3", "program": "our DFT code", "values": {"volume": 17.4, "a": 7.475}, "minus_measured": {"volume": -0.5, "a": -0.07}, "volume_above_measured_percent": -2.8, "magnetic_order": "none", "vCPU_hours": 0.073, "longest_run": "Our DFT code, revPBE+D3 single point with band energies (6 atoms, 432 k-points, bands at 83 k-points): 18 s on 4 vCPUs (Intel Xeon)"}, {"method": "rVV10", "program": "VASP 6.6.1", "values": {"volume": 18.43, "a": 7.62}, "minus_measured": {"volume": 0.53, "a": 0.075}, "volume_above_measured_percent": 3.0, "magnetic_order": "none"}, {"method": "vdW-DF-cx", "program": "VASP 6.6.1", "values": {"volume": 17.57, "a": 7.498}, "minus_measured": {"volume": -0.33, "a": -0.047}, "volume_above_measured_percent": -1.8, "magnetic_order": "none"}, {"method": "vdW-DF2", "program": "VASP 6.6.1", "values": {"volume": 19.1, "a": 7.71}, "minus_measured": {"volume": 1.2, "a": 0.165}, "volume_above_measured_percent": 6.7, "magnetic_order": "none"}, {"method": "vdW-DF3-opt2", "program": "VASP 6.6.1", "values": {"volume": 17.74, "a": 7.523}, "minus_measured": {"volume": -0.16, "a": -0.022}, "volume_above_measured_percent": -0.9, "magnetic_order": "none"}], "meta-GGAs": [{"method": "LAK", "program": "VASP 6.6.1", "values": {"volume": 18.58, "a": 7.64}, "minus_measured": {"volume": 0.68, "a": 0.095}, "volume_above_measured_percent": 3.8, "magnetic_order": "none"}, {"method": "MS2", "program": "VASP 6.6.1", "values": {"volume": 17.63, "a": 7.507}, "minus_measured": {"volume": -0.27, "a": -0.038}, "volume_above_measured_percent": -1.5, "magnetic_order": "none"}, {"method": "OFR2", "program": "VASP 6.6.1", "values": {"volume": 17.63, "a": 7.507}, "minus_measured": {"volume": -0.27, "a": -0.038}, "volume_above_measured_percent": -1.5, "magnetic_order": "none"}, {"method": "revTPSS", "program": "VASP 6.6.1", "values": {"volume": 17.63, "a": 7.507}, "minus_measured": {"volume": -0.27, "a": -0.038}, "volume_above_measured_percent": -1.5, "magnetic_order": "none"}, {"method": "r²SCAN", "program": "our DFT code", "values": {"volume": 17.94, "a": 7.551}, "minus_measured": {"volume": 0.04, "a": 0.006}, "volume_above_measured_percent": 0.2, "magnetic_order": "none", "vCPU_hours": 0.073, "longest_run": "Our DFT code, r²SCAN single point with band energies (6 atoms, 432 k-points, bands at 72 k-points): 19 s on 4 vCPUs (AMD EPYC 7R43)"}, {"method": "r²SCAN", "program": "VASP 6.6.1", "values": {"volume": 17.88, "a": 7.543}, "minus_measured": {"volume": -0.02, "a": -0.002}, "volume_above_measured_percent": -0.1, "magnetic_order": "none"}, {"method": "r²SCAN", "program": "ABINIT 10.8.3", "values": {"volume": 17.95, "a": 7.552}, "minus_measured": {"volume": 0.05, "a": 0.007}, "volume_above_measured_percent": 0.3, "magnetic_order": "none"}, {"method": "r²SCAN+D3", "program": "our DFT code", "values": {"volume": 17.71, "a": 7.519}, "minus_measured": {"volume": -0.19, "a": -0.026}, "volume_above_measured_percent": -1.0, "magnetic_order": "none", "vCPU_hours": 0.081, "longest_run": "Our DFT code, r²SCAN+D3 single point with band energies (6 atoms, 432 k-points, bands at 83 k-points): 17 s on 4 vCPUs (Intel Xeon)"}, {"method": "r²SCAN+D4", "program": "our DFT code", "values": {"volume": 17.84, "a": 7.537}, "minus_measured": {"volume": -0.06, "a": -0.008}, "volume_above_measured_percent": -0.3, "magnetic_order": "none", "vCPU_hours": 0.074, "longest_run": "Our DFT code, r²SCAN+D4 relaxation (6 atoms, 7×7×7 k-mesh, 4 steps): 14 s on 4 vCPUs (AMD EPYC)"}, {"method": "r²SCAN+rVV10", "program": "our DFT code", "values": {"volume": 17.8, "a": 7.531}, "minus_measured": {"volume": -0.1, "a": -0.014}, "volume_above_measured_percent": -0.6, "magnetic_order": "none", "vCPU_hours": 0.084, "longest_run": "Our DFT code, r²SCAN+rVV10 single point (6 atoms, 5×5×5 k-mesh, spin-polarised): 11 s on 4 vCPUs (AMD EPYC)"}, {"method": "r²SCAN-L", "program": "VASP 6.6.1", "values": {"volume": 18.02, "a": 7.563}, "minus_measured": {"volume": 0.12, "a": 0.018}, "volume_above_measured_percent": 0.7, "magnetic_order": "none"}, {"method": "SCAN", "program": "VASP 6.6.1", "values": {"volume": 17.65, "a": 7.51}, "minus_measured": {"volume": -0.25, "a": -0.035}, "volume_above_measured_percent": -1.4, "magnetic_order": "none"}], "hybrid functionals": [{"method": "B3LYP", "program": "our DFT code", "values": {"volume": 18.28, "a": 7.598}, "minus_measured": {"volume": 0.38, "a": 0.053}, "volume_above_measured_percent": 2.1, "magnetic_order": "none", "vCPU_hours": 2.0, "longest_run": "Our DFT code, B3LYP relaxation (6 atoms, 5×5×5 k-mesh, 5 steps): 4.4 min on 16 vCPUs (Intel Xeon)"}, {"method": "HSE06", "program": "our DFT code", "values": {"volume": 17.77, "a": 7.527}, "minus_measured": {"volume": -0.13, "a": -0.018}, "volume_above_measured_percent": -0.7, "magnetic_order": "none", "vCPU_hours": 1.2, "longest_run": "Our DFT code, HSE06 single point (6 atoms, 5×5×5 k-mesh, spin-polarised): 2.4 min on 16 vCPUs (AMD EPYC)"}, {"method": "HSE06", "program": "VASP 6.6.1", "values": {"volume": 17.62, "a": 7.506}, "minus_measured": {"volume": -0.28, "a": -0.039}, "volume_above_measured_percent": -1.6, "magnetic_order": "ferromagnetic, too faint to trust"}, {"method": "HSE06+D3", "program": "our DFT code", "values": {"volume": 17.1, "a": 7.432}, "minus_measured": {"volume": -0.8, "a": -0.113}, "volume_above_measured_percent": -4.4, "magnetic_order": "none", "vCPU_hours": 0.97, "longest_run": "Our DFT code, HSE06+D3 relaxation (6 atoms, 5×5×5 k-mesh, 5 steps): 86 s on 16 vCPUs (AMD EPYC)"}, {"method": "HSEsol", "program": "our DFT code", "values": {"volume": 17.41, "a": 7.476}, "minus_measured": {"volume": -0.49, "a": -0.069}, "volume_above_measured_percent": -2.7, "magnetic_order": "none", "vCPU_hours": 0.69, "longest_run": "Our DFT code, HSEsol relaxation (6 atoms, 5×5×5 k-mesh, 5 steps): 57 s on 16 vCPUs (AMD EPYC)"}, {"method": "PBE0", "program": "our DFT code", "values": {"volume": 17.8, "a": 7.531}, "minus_measured": {"volume": -0.1, "a": -0.014}, "volume_above_measured_percent": -0.5, "magnetic_order": "ferromagnetic, too faint to trust", "vCPU_hours": 2.9, "longest_run": "Our DFT code, PBE0 relaxation (6 atoms, 5×5×5 k-mesh, spin-polarised, 4 steps): 7.0 min on 16 vCPUs (AMD EPYC)"}, {"method": "r²SCAN0", "program": "our DFT code", "values": {"volume": 17.73, "a": 7.522}, "minus_measured": {"volume": -0.17, "a": -0.023}, "volume_above_measured_percent": -0.9, "magnetic_order": "ferromagnetic, too faint to trust", "vCPU_hours": 1.9, "longest_run": "Our DFT code, r²SCAN0 single point (6 atoms, 5×5×5 k-mesh, spin-polarised): 2.1 min on 16 vCPUs (Intel Xeon)"}, {"method": "r²SCANh", "program": "our DFT code", "values": {"volume": 17.82, "a": 7.534}, "minus_measured": {"volume": -0.08, "a": -0.011}, "volume_above_measured_percent": -0.4, "magnetic_order": "none", "vCPU_hours": 1.0, "longest_run": "Our DFT code, r²SCANh single point (6 atoms, 5×5×5 k-mesh, spin-polarised): 74 s on 16 vCPUs (AMD EPYC)"}]}, "without_a_value": [{"methods": ["PBE+U in our DFT code"], "why": "Our set-up doesn't run it: PBE+U's Hubbard U and elements' energies were fitted to oxides, and don't hold in an alloy."}]}